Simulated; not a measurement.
{"formula": "Er", "space_group": "P6_3/mmc", "property": "heat capacity and entropy", "units": {"heat capacity": "J/(K·mol of atoms)", "standard entropy": "J/(K·mol of atoms)"}, "notes": ["A measured heat capacity is at constant pressure, and so tends to lie above one at constant volume. It also includes any share of the spins and of the conduction electrons.", "A measured entropy includes any share of the spins and of the conduction electrons, and what expansion adds, which a value at a fixed volume leaves out.", "The starting structure is a measured one from the Crystallography Open Database, with 2 atoms in the primitive cell.", "Our PAW files hold the 4f electrons of Er in the core, as those of a trivalent ion, so its 4f moments and levels are left out unless a method treats that shell by name.", "A method without structure_from relaxed the crystal itself. Its time sums all of its runs on this crystal, with any search of magnetic orders. A method with structure_from starts from that ground state, whose runs its time leaves out, and so does one with relaxed_again_from, which then relaxes the crystal by its own method. Runs on elements and free atoms, which many crystals share, are mostly left out too. Machines differ, so like runs' times can differ severalfold. K-points are counted before symmetry."], "measured": [{"quantity": "heat capacity", "value": 28.1, "conditions": "at 298 K", "source": "quoted by the CRC Handbook of Chemistry and Physics, 2000"}, {"quantity": "standard entropy", "value": 73.2, "conditions": "at 298 K", "source": "quoted by the CRC Handbook of Chemistry and Physics, 2000"}], "calculated": {"learned potentials": [{"method": "PET-OMat, quasi-harmonic to first order, at constant pressure, on a structure that the potential relaxed and DFT didn't, at 300 K", "program": "the learned potential PET-OMat", "relaxed_again_from": "r²SCAN", "calculation": "quasi-harmonic phonons in a learned potential", "values": {"heat capacity": 24.8}, "minus_measured": {"heat capacity": -3.3}, "vCPU_hours": 0.029, "longest_run": "The learned potential PET-OMat, relaxation, and quasi-harmonic phonons in supercells (2-atom unit cell): 18 s on 4 vCPUs (Intel Xeon)"}], "GGAs": [], "meta-GGAs": []}, "without_a_value": [{"methods": ["quasi-harmonic phonons in a learned potential (potential: PET-MAD), on r²SCAN"]}, {"methods": ["quasi-harmonic phonons in a learned potential (potential: PET-OMAD), on r²SCAN"]}]}